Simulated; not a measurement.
{"formula": "V", "space_group": "Im-3m", "property": "cell", "units": {"volume": "Å³ per atom", "a": "Å"}, "notes": ["The measured volume is a single paper's, mostly at room temperature, and other papers' can differ from it by 1 or 2%.", "A calculated cell leaves out zero-point and thermal expansion, unless its method names them.", "The starting structure is a measured one from the Crystallography Open Database, with 1 atom in the primitive cell.", "Each ground state has the lowest of a few collinear magnetic orders, which needn't be the real crystal's.", "A method without structure_from relaxed the crystal itself. Its time sums all of its runs on this crystal, with any search of magnetic orders. A method with structure_from starts from that ground state, whose runs its time leaves out, and so does one with relaxed_again_from, which then relaxes the crystal by its own method. Runs on elements and free atoms, which many crystals share, are mostly left out too. Machines differ, so like runs' times can differ severalfold. K-points are counted before symmetry."], "measured": [{"quantity": "volume", "value": 13.85, "conditions": "at 300 K", "source": "Evans et al., Inorganic Chemistry, 2009; COD 4302557"}, {"quantity": "a", "value": 3.026, "conditions": "at 300 K", "source": "Evans et al., Inorganic Chemistry, 2009; COD 4302557"}], "calculated": {"the local density approximation": [{"method": "LDA", "program": "our DFT code", "values": {"volume": 12.53, "a": 2.926}, "minus_measured": {"volume": -1.32, "a": -0.1}, "volume_above_measured_percent": -9.6, "magnetic_order": "none", "vCPU_hours": 0.019, "longest_run": "Our DFT code, LDA relaxation (1 atom, 26×26×26 k-mesh, 4 steps): 4 s on 4 vCPUs (AMD EPYC)"}], "GGAs": [{"method": "AM05", "program": "VASP 6.6.1", "values": {"volume": 12.93, "a": 2.957}, "minus_measured": {"volume": -0.92, "a": -0.069}, "volume_above_measured_percent": -6.6, "magnetic_order": "none"}, {"method": "BLYP", "program": "our DFT code", "values": {"volume": 13.84, "a": 3.025}, "minus_measured": {"volume": -0.01, "a": -0.001}, "volume_above_measured_percent": -0.1, "magnetic_order": "none", "vCPU_hours": 0.017, "longest_run": "Our DFT code, BLYP single point (2 atoms, 2,048 k-points, spin-polarised, light settings): 4 s on 4 vCPUs (AMD EPYC)"}, {"method": "PBE", "program": "our DFT code", "values": {"volume": 13.45, "a": 2.996}, "minus_measured": {"volume": -0.4, "a": -0.03}, "volume_above_measured_percent": -2.9, "magnetic_order": "none", "vCPU_hours": 0.029, "longest_run": "Our DFT code, PBE relaxation (1 atom, 19×19×19 k-mesh, spin-polarised, 4 steps): 9 s on 4 vCPUs (AMD EPYC)"}, {"method": "PBEsol", "program": "our DFT code", "values": {"volume": 12.95, "a": 2.959}, "minus_measured": {"volume": -0.9, "a": -0.067}, "volume_above_measured_percent": -6.5, "magnetic_order": "none", "vCPU_hours": 0.032, "longest_run": "Our DFT code, PBEsol relaxation (1 atom, 19×19×19 k-mesh, spin-polarised, 4 steps): 9 s on 4 vCPUs (AMD EPYC)"}, {"method": "revPBE", "program": "our DFT code", "values": {"volume": 13.69, "a": 3.014}, "minus_measured": {"volume": -0.16, "a": -0.012}, "volume_above_measured_percent": -1.2, "magnetic_order": "none", "vCPU_hours": 0.038, "longest_run": "Our DFT code, revPBE relaxation (1 atom, 19×19×19 k-mesh, spin-polarised, 4 steps): 9 s on 4 vCPUs (AMD EPYC)"}, {"method": "RPBE", "program": "our DFT code", "values": {"volume": 13.78, "a": 3.02}, "minus_measured": {"volume": -0.07, "a": -0.006}, "volume_above_measured_percent": -0.5, "magnetic_order": "none", "vCPU_hours": 0.032, "longest_run": "Our DFT code, RPBE relaxation (1 atom, 19×19×19 k-mesh, spin-polarised, 4 steps): 8 s on 4 vCPUs (AMD EPYC)"}, {"method": "PBEsol, at 300 K with vibrations, on the crystal relaxed again in that", "program": "Our DFT code; the learned potential PET-OMAD; the learned potential PET-MAD; the learned potential PET-OMat", "relaxed_again_from": "r²SCAN", "calculation": "quasi-harmonic phonons", "notes": ["Learned potentials only chose its wavevectors and screened its stability."], "values": {"volume": 13.06}, "details": {"volume": "and 12.95 without them"}, "minus_measured": {"volume": -0.79}, "vCPU_hours": 0.36, "longest_run": "Our DFT code, PBEsol single point (6 atoms, 392 k-points, 529 eV cutoff): 20 s on 4 vCPUs (Intel Xeon)"}], "GGAs with dispersion forces": [{"method": "BEEF-vdW", "program": "VASP 6.6.1", "values": {"volume": 13.5, "a": 3}, "minus_measured": {"volume": -0.35, "a": -0.026}, "volume_above_measured_percent": -2.5, "magnetic_order": "none"}, {"method": "optB86b-vdW", "program": "VASP 6.6.1", "values": {"volume": 13.13, "a": 2.972}, "minus_measured": {"volume": -0.72, "a": -0.054}, "volume_above_measured_percent": -5.2, "magnetic_order": "none"}, {"method": "optB88-vdW", "program": "VASP 6.6.1", "values": {"volume": 13.28, "a": 2.984}, "minus_measured": {"volume": -0.57, "a": -0.042}, "volume_above_measured_percent": -4.1, "magnetic_order": "none"}, {"method": "PBE+D3", "program": "our DFT code", "values": {"volume": 12.85, "a": 2.951}, "minus_measured": {"volume": -1.0, "a": -0.075}, "volume_above_measured_percent": -7.3, "magnetic_order": "none", "vCPU_hours": 0.026, "longest_run": "Our DFT code, PBE+D3 relaxation (1 atom, 19×19×19 k-mesh, spin-polarised, 4 steps): 6 s on 4 vCPUs (AMD EPYC)"}, {"method": "rev-vdW-DF2", "program": "VASP 6.6.1", "values": {"volume": 13.15, "a": 2.974}, "minus_measured": {"volume": -0.7, "a": -0.052}, "volume_above_measured_percent": -5.0, "magnetic_order": "none"}, {"method": "revPBE+D3", "program": "our DFT code", "values": {"volume": 12.53, "a": 2.926}, "minus_measured": {"volume": -1.32, "a": -0.1}, "volume_above_measured_percent": -9.6, "magnetic_order": "none", "vCPU_hours": 0.03, "longest_run": "Our DFT code, revPBE+D3 relaxation (1 atom, 19×19×19 k-mesh, spin-polarised, 6 steps): 8 s on 4 vCPUs (AMD EPYC)"}, {"method": "rVV10", "program": "VASP 6.6.1", "values": {"volume": 13.6, "a": 3.008}, "minus_measured": {"volume": -0.25, "a": -0.018}, "volume_above_measured_percent": -1.8, "magnetic_order": "none"}, {"method": "vdW-DF-cx", "program": "VASP 6.6.1", "values": {"volume": 12.99, "a": 2.962}, "minus_measured": {"volume": -0.86, "a": -0.064}, "volume_above_measured_percent": -6.2, "magnetic_order": "none"}, {"method": "vdW-DF2", "program": "VASP 6.6.1", "values": {"volume": 14.09, "a": 3.043}, "minus_measured": {"volume": 0.24, "a": 0.017}, "volume_above_measured_percent": 1.7, "magnetic_order": "none"}, {"method": "vdW-DF3-opt2", "program": "VASP 6.6.1", "values": {"volume": 13.11, "a": 2.971}, "minus_measured": {"volume": -0.74, "a": -0.055}, "volume_above_measured_percent": -5.4, "magnetic_order": "none"}], "meta-GGAs": [{"method": "LAK", "program": "VASP 6.6.1", "values": {"volume": 14.55, "a": 3.076}, "minus_measured": {"volume": 0.7, "a": 0.05}, "volume_above_measured_percent": 5.0, "magnetic_order": "antiferromagnetic"}, {"method": "MS2", "program": "VASP 6.6.1", "values": {"volume": 13.19, "a": 2.977}, "minus_measured": {"volume": -0.66, "a": -0.049}, "volume_above_measured_percent": -4.8, "magnetic_order": "none"}, {"method": "OFR2", "program": "VASP 6.6.1", "values": {"volume": 13.12, "a": 2.971}, "minus_measured": {"volume": -0.73, "a": -0.055}, "volume_above_measured_percent": -5.3, "magnetic_order": "none"}, {"method": "revTPSS", "program": "VASP 6.6.1", "values": {"volume": 13.1, "a": 2.97}, "minus_measured": {"volume": -0.75, "a": -0.056}, "volume_above_measured_percent": -5.4, "magnetic_order": "none"}, {"method": "r²SCAN", "program": "our DFT code", "values": {"volume": 13.26, "a": 2.982}, "minus_measured": {"volume": -0.59, "a": -0.044}, "volume_above_measured_percent": -4.3, "magnetic_order": "none", "vCPU_hours": 0.14, "longest_run": "Our DFT code, r²SCAN relaxation (1 atom, 26×26×26 k-mesh, spin-polarised, 4 steps): 57 s on 4 vCPUs (Intel Xeon)"}, {"method": "r²SCAN", "program": "VASP 6.6.1", "values": {"volume": 13.26, "a": 2.982}, "minus_measured": {"volume": -0.59, "a": -0.044}, "volume_above_measured_percent": -4.3, "magnetic_order": "none"}, {"method": "r²SCAN+D3", "program": "our DFT code", "values": {"volume": 12.99, "a": 2.962}, "minus_measured": {"volume": -0.86, "a": -0.064}, "volume_above_measured_percent": -6.2, "magnetic_order": "none", "vCPU_hours": 0.086, "longest_run": "Our DFT code, r²SCAN+D3 relaxation (1 atom, 26×26×26 k-mesh, spin-polarised, 3 steps): 21 s on 4 vCPUs (AMD EPYC)"}, {"method": "r²SCAN+D4", "program": "our DFT code", "values": {"volume": 13.18, "a": 2.976}, "minus_measured": {"volume": -0.67, "a": -0.05}, "volume_above_measured_percent": -4.8, "magnetic_order": "none", "vCPU_hours": 0.099, "longest_run": "Our DFT code, r²SCAN+D4 relaxation (1 atom, 19×19×19 k-mesh, spin-polarised, 4 steps): 15 s on 4 vCPUs (AMD EPYC)"}, {"method": "r²SCAN+rVV10", "program": "our DFT code", "values": {"volume": 13.16, "a": 2.975}, "minus_measured": {"volume": -0.69, "a": -0.051}, "volume_above_measured_percent": -5.0, "magnetic_order": "none", "vCPU_hours": 0.12, "longest_run": "Our DFT code, r²SCAN+rVV10 relaxation (1 atom, 26×26×26 k-mesh, spin-polarised, 4 steps): 32 s on 4 vCPUs (AMD EPYC)"}, {"method": "SCAN", "program": "VASP 6.6.1", "values": {"volume": 13.15, "a": 2.974}, "minus_measured": {"volume": -0.7, "a": -0.052}, "volume_above_measured_percent": -5.1, "magnetic_order": "ferromagnetic, undecided"}, {"method": "r²SCAN, at 300 K with vibrations", "program": "Our DFT code; the learned potential PET-OMAD; the learned potential PET-MAD; the learned potential PET-OMat", "structure_from": "r²SCAN", "calculation": "quasi-harmonic phonons", "notes": ["Learned potentials only chose its wavevectors and screened its stability."], "values": {"volume": 13.38}, "details": {"volume": "and 13.26 without them"}, "minus_measured": {"volume": -0.47}, "vCPU_hours": 0.7, "longest_run": "Our DFT code, r²SCAN single point (6 atoms, 392 k-points): 31 s on 4 vCPUs (AMD EPYC)"}], "hybrid functionals": [{"method": "HSE06", "program": "our DFT code", "values": {"volume": 13.27, "a": 2.983}, "minus_measured": {"volume": -0.58, "a": -0.043}, "volume_above_measured_percent": -4.2, "magnetic_order": "ferromagnetic", "vCPU_hours": 2.3, "longest_run": "Our DFT code, HSE06 relaxation (1 atom, 15×15×15 k-mesh, spin-polarised, 3 steps): 5.2 min on 16 vCPUs (AMD EPYC)"}, {"method": "HSE06+D3", "program": "our DFT code", "values": {"volume": 12.49, "a": 2.923}, "minus_measured": {"volume": -1.36, "a": -0.103}, "volume_above_measured_percent": -9.9, "magnetic_order": "ferromagnetic", "vCPU_hours": 3.2, "longest_run": "Our DFT code, HSE06+D3 single point (1 atom, 15×15×15 k-mesh, spin-polarised): 4.7 min on 16 vCPUs (Intel Xeon)"}, {"method": "HSEsol", "program": "our DFT code", "values": {"volume": 12.89, "a": 2.954}, "minus_measured": {"volume": -0.96, "a": -0.072}, "volume_above_measured_percent": -7.0, "magnetic_order": "ferromagnetic", "vCPU_hours": 2.9, "longest_run": "Our DFT code, HSEsol relaxation (1 atom, 15×15×15 k-mesh, spin-polarised, 4 steps): 4.2 min on 16 vCPUs (Intel Xeon)"}, {"method": "PBE0", "program": "our DFT code", "values": {"volume": 13.25, "a": 2.981}, "minus_measured": {"volume": -0.6, "a": -0.045}, "volume_above_measured_percent": -4.4, "magnetic_order": "ferromagnetic", "vCPU_hours": 1.6, "longest_run": "Our DFT code, PBE0 relaxation (1 atom, 15×15×15 k-mesh, spin-polarised, 3 steps): 2.2 min on 16 vCPUs (AMD EPYC)"}, {"method": "r²SCAN0", "program": "our DFT code", "values": {"volume": 13.74, "a": 3.018}, "minus_measured": {"volume": -0.11, "a": -0.008}, "volume_above_measured_percent": -0.8, "magnetic_order": "ferromagnetic", "vCPU_hours": 2.6, "longest_run": "Our DFT code, r²SCAN0 relaxation (1 atom, 15×15×15 k-mesh, spin-polarised, 4 steps): 6.1 min on 16 vCPUs (Intel Xeon)"}, {"method": "r²SCANh", "program": "our DFT code", "values": {"volume": 13.35, "a": 2.989}, "minus_measured": {"volume": -0.5, "a": -0.037}, "volume_above_measured_percent": -3.6, "magnetic_order": "ferromagnetic", "vCPU_hours": 1.6, "longest_run": "Our DFT code, r²SCANh relaxation (1 atom, 15×15×15 k-mesh, spin-polarised, 3 steps): 2.0 min on 16 vCPUs (AMD EPYC)"}]}, "without_a_value": [{"methods": ["PBE+U in our DFT code"], "why": "Our set-up doesn't run it: PBE+U's Hubbard U and elements' energies were fitted to oxides, and don't hold in an alloy."}, {"methods": ["B3LYP in our DFT code"], "why": "It gave no result. The electrons did not reach self-consistency."}, {"methods": ["AFQMC on the volume, on r²SCAN in our DFT code"], "why": "Our set-up doesn't run it: As it's set up here, AFQMC walks closed shells at one k-point, so it takes only an insulator without moments, and this crystal isn't one."}]}